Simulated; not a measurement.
{"formula": "Mg3Al2Si3O12", "space_group": "Ia-3d", "property": "sound and Debye temperature", "units": {"longitudinal speed of sound": "km/s", "transverse speed of sound": "km/s", "Debye temperature": "K"}, "notes": ["The starting structure is a measured one from the Crystallography Open Database, with 80 atoms in the primitive cell.", "A method without structure_from relaxed the crystal itself. Its time sums all of its runs on this crystal, with any search of magnetic orders. A method with structure_from starts from that ground state, whose runs its time leaves out, and so does one with relaxed_again_from, which then relaxes the crystal by its own method. Runs on elements and free atoms, which many crystals share, are mostly left out too. Machines differ, so like runs' times can differ severalfold. K-points are counted before symmetry."], "measured": [{"quantity": "longitudinal speed of sound", "value": 9.1, "conditions": "from the bulk and shear moduli", "source": "assessed by Schmitt, Treatise on Geophysics, 2015"}, {"quantity": "transverse speed of sound", "value": 5.08, "conditions": "from the shear modulus", "source": "assessed by Schmitt, Treatise on Geophysics, 2015"}, {"quantity": "Debye temperature", "value": 789, "conditions": "from the elastic constants, on a single crystal", "source": "assessed by Robie, USGS Open-File Report 88-663, 1988"}], "calculated": {"hybrid functionals": [{"method": "B3LYP, from the polycrystal's moduli", "program": "dft", "structure_from": "B3LYP", "calculation": "small strains in a hybrid", "notes": ["The DFT code strained the relaxed crystal in B3LYP. Its stresses are corrected for a coarse k-mesh by runs of r²SCAN."], "values": {"Debye temperature": 749}, "minus_measured": {"Debye temperature": -40}, "vCPU_hours": 0.75, "longest_run": "r²SCAN relaxation in a fixed cell for the elastic constants (80 atoms, 3×3×3 k-mesh, 6 steps): 35 s on 16 vCPUs (AMD EPYC)"}, {"method": "HSE06+D3, from the polycrystal's moduli", "program": "dft", "structure_from": "HSE06+D3", "calculation": "small strains in HSE06", "notes": ["The DFT code strained the relaxed crystal in HSE06+D3. Its stresses are corrected for a coarse k-mesh by runs of r²SCAN+rVV10."], "values": {"Debye temperature": 821}, "minus_measured": {"Debye temperature": 32}, "vCPU_hours": 1.2, "longest_run": "r²SCAN+rVV10 relaxation in a fixed cell for the elastic constants (80 atoms, 3×3×3 k-mesh, 5 steps): 74 s on 16 vCPUs (Intel Xeon)"}, {"method": "HSE06, from the polycrystal's moduli", "program": "dft", "structure_from": "HSE06", "calculation": "small strains in HSE06", "notes": ["The DFT code strained the relaxed crystal in HSE06. Its stresses are corrected for a coarse k-mesh by runs of r²SCAN."], "values": {"Debye temperature": 790}, "minus_measured": {"Debye temperature": 1}, "vCPU_hours": 0.78, "longest_run": "HSE06 relaxation in a fixed cell for the elastic constants (80 atoms, 2 k-points, 4 steps): 44 s on 16 vCPUs (Intel Xeon)"}, {"method": "HSEsol, from the polycrystal's moduli", "program": "dft", "structure_from": "HSEsol", "calculation": "small strains in a hybrid", "notes": ["The DFT code strained the relaxed crystal in HSEsol. Its stresses are corrected for a coarse k-mesh by runs of r²SCAN."], "values": {"Debye temperature": 810}, "minus_measured": {"Debye temperature": 21}, "vCPU_hours": 5.5, "longest_run": "HSEsol relaxation in a fixed cell for the elastic constants (80 atoms, 2 k-points, 7 steps): 13 min on 16 vCPUs (Intel Xeon)"}, {"method": "PBE0, from the polycrystal's moduli", "program": "dft", "structure_from": "PBE0", "calculation": "small strains in a hybrid", "notes": ["The DFT code strained the relaxed crystal in PBE0. Its stresses are corrected for a coarse k-mesh by runs of r²SCAN."], "values": {"Debye temperature": 792}, "minus_measured": {"Debye temperature": 3}, "vCPU_hours": 1.3, "longest_run": "r²SCAN relaxation in a fixed cell for the elastic constants (80 atoms, 3×3×3 k-mesh, 6 steps): 90 s on 16 vCPUs (Intel Xeon)"}, {"method": "r²SCAN0, from the polycrystal's moduli", "program": "dft", "structure_from": "r²SCAN0", "calculation": "small strains in a hybrid", "notes": ["The DFT code strained the relaxed crystal in r²SCAN0. Its stresses are corrected for a coarse k-mesh by runs of r²SCAN."], "values": {"Debye temperature": 823}, "minus_measured": {"Debye temperature": 34}, "vCPU_hours": 0.96, "longest_run": "r²SCAN relaxation in a fixed cell for the elastic constants (80 atoms, 3×3×3 k-mesh, 6 steps): 54 s on 16 vCPUs (AMD EPYC)"}, {"method": "r²SCANh, from the polycrystal's moduli", "program": "dft", "structure_from": "r²SCANh", "calculation": "small strains in a hybrid", "notes": ["The DFT code strained the relaxed crystal in r²SCANh. Its stresses are corrected for a coarse k-mesh by runs of r²SCAN."], "values": {"Debye temperature": 813}, "minus_measured": {"Debye temperature": 24}, "vCPU_hours": 0.95, "longest_run": "r²SCAN relaxation in a fixed cell for the elastic constants (80 atoms, 3×3×3 k-mesh, 5 steps): 74 s on 16 vCPUs (Intel Xeon)"}]}}